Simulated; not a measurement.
{"formula": "TiB2", "space_group": "P6/mmm", "property": "heat capacity and entropy", "units": {"heat capacity": "J/(K·mol of atoms)"}, "notes": ["A measured heat capacity is at constant pressure, and so tends to lie above one at constant volume. It also includes any share of the spins and of the conduction electrons.", "The starting structure is a measured one from the Crystallography Open Database, with 3 atoms in the primitive cell.", "A method without structure_from relaxed the crystal itself. Its time sums all of its runs on this crystal, with any search of magnetic orders. A method with structure_from starts from that ground state, whose runs its time leaves out, and so does one with relaxed_again_from, which then relaxes the crystal by its own method. Runs on elements and free atoms, which many crystals share, are mostly left out too. Machines differ, so like runs' times can differ severalfold. K-points are counted before symmetry."], "measured": [{"quantity": "heat capacity", "value": 14.29, "conditions": "at 293 K, from a fit to measured values", "source": "assessed by Munro, Journal of Research of the National Institute of Standards and Technology, 2000"}], "calculated": {"learned potentials": [{"method": "PET-MAD, quasi-harmonic to first order, at constant pressure, on a structure that the potential relaxed and DFT didn't, at 300 K", "program": "the learned potential PET-MAD", "relaxed_again_from": "r²SCAN", "calculation": "quasi-harmonic phonons in a learned potential", "values": {"heat capacity": 15.9}, "minus_measured": {"heat capacity": 1.6}, "vCPU_hours": 0.089, "longest_run": "The learned potential PET-MAD, relaxation, and quasi-harmonic phonons in supercells (3-atom unit cell): 65 s on 4 vCPUs (Intel Xeon)"}, {"method": "PET-OMAD, quasi-harmonic to first order, at constant pressure, on a structure that the potential relaxed and DFT didn't, at 300 K", "program": "the learned potential PET-OMAD", "relaxed_again_from": "r²SCAN", "calculation": "quasi-harmonic phonons in a learned potential", "values": {"heat capacity": 15.0}, "minus_measured": {"heat capacity": 0.7}, "vCPU_hours": 0.058, "longest_run": "The learned potential PET-OMAD, relaxation, and quasi-harmonic phonons in supercells (3-atom unit cell): 42 s on 4 vCPUs (Intel Xeon)"}, {"method": "PET-OMat, quasi-harmonic to first order, at constant pressure, on a structure that the potential relaxed and DFT didn't, at 300 K", "program": "the learned potential PET-OMat", "relaxed_again_from": "r²SCAN", "calculation": "quasi-harmonic phonons in a learned potential", "values": {"heat capacity": 15.1}, "minus_measured": {"heat capacity": 0.8}, "vCPU_hours": 0.057, "longest_run": "The learned potential PET-OMat, relaxation, and quasi-harmonic phonons in supercells (3-atom unit cell): 44 s on 4 vCPUs (AMD EPYC)"}], "GGAs": [{"method": "PBEsol, quasi-harmonic to first order, at constant pressure, with the electrons' part, if any, at 300 K, on the crystal relaxed again in that", "program": "The DFT code; the learned potential PET-OMAD; the learned potential PET-MAD; the learned potential PET-OMat", "relaxed_again_from": "r²SCAN", "calculation": "quasi-harmonic phonons", "notes": ["Learned potentials only chose its wavevectors and screened its stability."], "values": {"heat capacity": 14.7}, "minus_measured": {"heat capacity": 0.4}, "vCPU_hours": 2.4, "longest_run": "PBEsol single point (18 atoms, 192 k-points): 34 s on 4 vCPUs (Intel Xeon)"}], "meta-GGAs": [{"method": "r²SCAN, quasi-harmonic to first order, at constant pressure, with the electrons' part, if any, at 300 K", "program": "The DFT code; the learned potential PET-OMAD; the learned potential PET-MAD; the learned potential PET-OMat", "structure_from": "r²SCAN", "calculation": "quasi-harmonic phonons", "notes": ["Learned potentials only chose its wavevectors and screened its stability."], "values": {"heat capacity": 14.8}, "minus_measured": {"heat capacity": 0.5}, "vCPU_hours": 4.6, "longest_run": "r²SCAN single point (6 atoms, 480 k-points): 22 s on 4 vCPUs (Intel Xeon)"}]}}